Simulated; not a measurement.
{"formula": "TiC", "space_group": "Fm-3m", "property": "cell", "units": {"volume": "Å³ per atom", "a": "Å"}, "notes": ["The measured volume is a single paper's, mostly at room temperature, and other papers' can differ from it by 1 or 2%.", "A calculated cell leaves out zero-point and thermal expansion, unless its method names them.", "The starting structure is a measured one from the Crystallography Open Database, with 2 atoms in the primitive cell.", "A method without structure_from relaxed the crystal itself. Its time sums all of its runs on this crystal, with any search of magnetic orders. A method with structure_from starts from that ground state, whose runs its time leaves out, and so does one with relaxed_again_from, which then relaxes the crystal by its own method. Runs on elements and free atoms, which many crystals share, are mostly left out too. Machines differ, so like runs' times can differ severalfold. K-points are counted before symmetry."], "measured": [{"quantity": "volume", "value": 10.13, "conditions": "at an unlisted temperature", "source": "Acta Chemica Scandinavica A 32, 89, 1978; COD 9012564"}, {"quantity": "a", "value": 4.328, "conditions": "at an unlisted temperature", "source": "Acta Chemica Scandinavica A 32, 89, 1978; COD 9012564"}], "calculated": {"learned potentials": [{"method": "MACE-MPA-0 (a learned potential that was trained on PBE), at its own relaxed structure and not DFT's", "program": "UPET 0.3.1; MACE 0.3.16; ASE 3.30", "calculation": "a look by learned potentials", "values": {"volume": 10.17}, "minus_measured": {"volume": 0.04}, "vCPU_hours": 0.24, "longest_run": "The learned potentials MACE-MPA-0, PET-MAD, PET-OMat and PET-OMATPES, relaxation in each (38 atoms): 45 s on 4 vCPUs (AMD EPYC)", "time_is_shared_with": ["PET-MAD", "PET-OMATPES", "PET-OMat"]}, {"method": "PET-MAD (a learned potential that was trained on r²SCAN), at its own relaxed structure and not DFT's", "program": "UPET 0.3.1; MACE 0.3.16; ASE 3.30", "calculation": "a look by learned potentials", "values": {"volume": 10.25}, "minus_measured": {"volume": 0.12}, "vCPU_hours": 0.24, "longest_run": "The learned potentials MACE-MPA-0, PET-MAD, PET-OMat and PET-OMATPES, relaxation in each (38 atoms): 45 s on 4 vCPUs (AMD EPYC)", "time_is_shared_with": ["PET-OMATPES", "PET-OMat", "MACE-MPA-0"]}, {"method": "PET-OMat (a learned potential that was trained on PBE), at its own relaxed structure and not DFT's", "program": "UPET 0.3.1; MACE 0.3.16; ASE 3.30", "calculation": "a look by learned potentials", "values": {"volume": 10.2}, "minus_measured": {"volume": 0.07}, "vCPU_hours": 0.24, "longest_run": "The learned potentials MACE-MPA-0, PET-MAD, PET-OMat and PET-OMATPES, relaxation in each (38 atoms): 45 s on 4 vCPUs (AMD EPYC)", "time_is_shared_with": ["PET-MAD", "PET-OMATPES", "MACE-MPA-0"]}, {"method": "PET-OMATPES (a learned potential that was trained on r²SCAN), at its own relaxed structure and not DFT's", "program": "UPET 0.3.1; MACE 0.3.16; ASE 3.30", "calculation": "a look by learned potentials", "values": {"volume": 10.16}, "minus_measured": {"volume": 0.03}, "vCPU_hours": 0.24, "longest_run": "The learned potentials MACE-MPA-0, PET-MAD, PET-OMat and PET-OMATPES, relaxation in each (38 atoms): 45 s on 4 vCPUs (AMD EPYC)", "time_is_shared_with": ["PET-MAD", "PET-OMat", "MACE-MPA-0"]}], "the local density approximation": [{"method": "LDA", "program": "our DFT code", "values": {"volume": 9.67, "a": 4.261}, "minus_measured": {"volume": -0.46, "a": -0.067}, "volume_above_measured_percent": -4.6, "vCPU_hours": 0.012, "longest_run": "Our DFT code, LDA relaxation (2 atoms, 22×22×22 k-mesh, 2 steps): 3 s on 4 vCPUs (AMD EPYC)"}], "GGAs": [{"method": "AM05", "program": "VASP 6.6.1", "values": {"volume": 9.86, "a": 4.288}, "minus_measured": {"volume": -0.27, "a": -0.04}, "volume_above_measured_percent": -2.8}, {"method": "BLYP", "program": "our DFT code", "values": {"volume": 10.5, "a": 4.38}, "minus_measured": {"volume": 0.37, "a": 0.052}, "volume_above_measured_percent": 3.6, "vCPU_hours": 0.014, "longest_run": "Our DFT code, BLYP relaxation (2 atoms, 16×16×16 k-mesh, 6 steps): 4 s on 4 vCPUs (AMD EPYC)"}, {"method": "PBE", "program": "VASP 6.6.1", "values": {"volume": 10.17, "a": 4.333}, "minus_measured": {"volume": 0.04, "a": 0.005}, "volume_above_measured_percent": 0.3}, {"method": "PBE", "program": "our DFT code", "values": {"volume": 10.17, "a": 4.333}, "minus_measured": {"volume": 0.04, "a": 0.005}, "volume_above_measured_percent": 0.3, "vCPU_hours": 0.012, "longest_run": "Our DFT code, PBE relaxation (2 atoms, 22×22×22 k-mesh, 3 steps): 3 s on 4 vCPUs (AMD EPYC)"}, {"method": "PBEsol", "program": "our DFT code", "values": {"volume": 9.89, "a": 4.293}, "minus_measured": {"volume": -0.24, "a": -0.035}, "volume_above_measured_percent": -2.4, "vCPU_hours": 0.014, "longest_run": "Our DFT code, PBEsol relaxation (2 atoms, 16×16×16 k-mesh, 5 steps): 3 s on 4 vCPUs (AMD EPYC)"}, {"method": "PBEsol", "program": "VASP 6.6.1", "values": {"volume": 9.89, "a": 4.294}, "minus_measured": {"volume": -0.24, "a": -0.034}, "volume_above_measured_percent": -2.4}, {"method": "revPBE", "program": "our DFT code", "values": {"volume": 10.31, "a": 4.352}, "minus_measured": {"volume": 0.18, "a": 0.024}, "volume_above_measured_percent": 1.7, "vCPU_hours": 0.013, "longest_run": "Our DFT code, revPBE relaxation (2 atoms, 16×16×16 k-mesh, 4 steps): 3 s on 4 vCPUs (AMD EPYC)"}, {"method": "RPBE", "program": "our DFT code", "values": {"volume": 10.36, "a": 4.359}, "minus_measured": {"volume": 0.23, "a": 0.031}, "volume_above_measured_percent": 2.2, "vCPU_hours": 0.013, "longest_run": "Our DFT code, RPBE relaxation (2 atoms, 22×22×22 k-mesh, 3 steps): 3 s on 4 vCPUs (AMD EPYC)"}, {"method": "PBEsol, at 300 K with vibrations, on the crystal relaxed again in that", "program": "Our DFT code; the learned potential PET-OMAD; the learned potential PET-MAD; the learned potential PET-OMat", "relaxed_again_from": "r²SCAN", "calculation": "quasi-harmonic phonons", "notes": ["Learned potentials only chose its wavevectors and screened its stability."], "values": {"volume": 9.99}, "details": {"volume": "and 9.89 without them"}, "minus_measured": {"volume": -0.14}, "vCPU_hours": 0.19, "longest_run": "Our DFT code, PBEsol single point (8 atoms, 385 k-points): 8 s on 4 vCPUs (AMD EPYC)"}], "GGAs with dispersion forces": [{"method": "BEEF-vdW", "program": "VASP 6.6.1", "values": {"volume": 10.17, "a": 4.333}, "minus_measured": {"volume": 0.04, "a": 0.005}, "volume_above_measured_percent": 0.4}, {"method": "optB86b-vdW", "program": "VASP 6.6.1", "values": {"volume": 10.05, "a": 4.316}, "minus_measured": {"volume": -0.08, "a": -0.012}, "volume_above_measured_percent": -0.8}, {"method": "optB88-vdW", "program": "VASP 6.6.1", "values": {"volume": 10.16, "a": 4.332}, "minus_measured": {"volume": 0.03, "a": 0.004}, "volume_above_measured_percent": 0.3}, {"method": "PBE+D3", "program": "our DFT code", "values": {"volume": 9.88, "a": 4.291}, "minus_measured": {"volume": -0.25, "a": -0.037}, "volume_above_measured_percent": -2.6, "vCPU_hours": 0.014, "longest_run": "Our DFT code, PBE+D3 relaxation (2 atoms, 16×16×16 k-mesh, 5 steps): 3 s on 4 vCPUs (AMD EPYC)"}, {"method": "rev-vdW-DF2", "program": "VASP 6.6.1", "values": {"volume": 10.05, "a": 4.317}, "minus_measured": {"volume": -0.08, "a": -0.011}, "volume_above_measured_percent": -0.8}, {"method": "revPBE+D3", "program": "our DFT code", "values": {"volume": 9.73, "a": 4.27}, "minus_measured": {"volume": -0.4, "a": -0.058}, "volume_above_measured_percent": -4.0, "vCPU_hours": 0.013, "longest_run": "Our DFT code, revPBE+D3 relaxation (2 atoms, 16×16×16 k-mesh, 5 steps): 3 s on 4 vCPUs (AMD EPYC)"}, {"method": "rVV10", "program": "VASP 6.6.1", "values": {"volume": 10.33, "a": 4.356}, "minus_measured": {"volume": 0.2, "a": 0.028}, "volume_above_measured_percent": 2.0}, {"method": "vdW-DF-cx", "program": "VASP 6.6.1", "values": {"volume": 9.97, "a": 4.305}, "minus_measured": {"volume": -0.16, "a": -0.023}, "volume_above_measured_percent": -1.6}, {"method": "vdW-DF2", "program": "VASP 6.6.1", "values": {"volume": 10.7, "a": 4.406}, "minus_measured": {"volume": 0.57, "a": 0.078}, "volume_above_measured_percent": 5.5}, {"method": "vdW-DF3-opt2", "program": "VASP 6.6.1", "values": {"volume": 10.02, "a": 4.312}, "minus_measured": {"volume": -0.11, "a": -0.016}, "volume_above_measured_percent": -1.1}], "meta-GGAs": [{"method": "LAK", "program": "VASP 6.6.1", "values": {"volume": 10.31, "a": 4.353}, "minus_measured": {"volume": 0.18, "a": 0.025}, "volume_above_measured_percent": 1.7}, {"method": "MS2", "program": "VASP 6.6.1", "values": {"volume": 10.08, "a": 4.321}, "minus_measured": {"volume": -0.05, "a": -0.007}, "volume_above_measured_percent": -0.5}, {"method": "OFR2", "program": "VASP 6.6.1", "values": {"volume": 10.06, "a": 4.318}, "minus_measured": {"volume": -0.07, "a": -0.01}, "volume_above_measured_percent": -0.7}, {"method": "revTPSS", "program": "VASP 6.6.1", "values": {"volume": 10.06, "a": 4.318}, "minus_measured": {"volume": -0.07, "a": -0.01}, "volume_above_measured_percent": -0.7}, {"method": "r²SCAN", "program": "our DFT code", "values": {"volume": 10.13, "a": 4.328}, "minus_measured": {"volume": 0.0, "a": 0.0}, "volume_above_measured_percent": 0.0, "vCPU_hours": 0.026, "longest_run": "Our DFT code, r²SCAN single point (2 atoms, 14×14×14 k-mesh, spin-polarised, light settings): 6 s on 4 vCPUs (Intel Xeon)"}, {"method": "r²SCAN", "program": "VASP 6.6.1", "values": {"volume": 10.13, "a": 4.328}, "minus_measured": {"volume": 0.0, "a": 0.0}, "volume_above_measured_percent": 0.0}, {"method": "r²SCAN", "program": "ABINIT 10.8.3", "values": {"volume": 10.19, "a": 4.335}, "minus_measured": {"volume": 0.06, "a": 0.007}, "volume_above_measured_percent": 0.5}, {"method": "r²SCAN+D3", "program": "our DFT code", "values": {"volume": 10.0, "a": 4.309}, "minus_measured": {"volume": -0.13, "a": -0.019}, "volume_above_measured_percent": -1.3, "vCPU_hours": 0.019, "longest_run": "Our DFT code, r²SCAN+D3 relaxation (2 atoms, 22×22×22 k-mesh, 2 steps): 4 s on 4 vCPUs (AMD EPYC)"}, {"method": "r²SCAN+D4", "program": "our DFT code", "values": {"volume": 10.06, "a": 4.318}, "minus_measured": {"volume": -0.07, "a": -0.01}, "volume_above_measured_percent": -0.7, "vCPU_hours": 0.018, "longest_run": "Our DFT code, r²SCAN+D4 relaxation (2 atoms, 22×22×22 k-mesh, 3 steps): 5 s on 4 vCPUs (AMD EPYC)"}, {"method": "r²SCAN+rVV10", "program": "our DFT code", "values": {"volume": 10.08, "a": 4.321}, "minus_measured": {"volume": -0.05, "a": -0.007}, "volume_above_measured_percent": -0.5, "vCPU_hours": 0.023, "longest_run": "Our DFT code, r²SCAN+rVV10 relaxation (2 atoms, 22×22×22 k-mesh, 3 steps): 6 s on 4 vCPUs (AMD EPYC)"}, {"method": "r²SCAN-L", "program": "VASP 6.6.1", "values": {"volume": 10.13, "a": 4.328}, "minus_measured": {"volume": 0.0, "a": 0.0}, "volume_above_measured_percent": 0.0}, {"method": "SCAN", "program": "VASP 6.6.1", "values": {"volume": 10.08, "a": 4.32}, "minus_measured": {"volume": -0.05, "a": -0.008}, "volume_above_measured_percent": -0.6}, {"method": "r²SCAN, at 300 K with vibrations", "program": "Our DFT code; the learned potential PET-OMAD; the learned potential PET-MAD; the learned potential PET-OMat", "structure_from": "r²SCAN", "calculation": "quasi-harmonic phonons", "notes": ["Learned potentials only chose its wavevectors and screened its stability."], "values": {"volume": 10.23}, "details": {"volume": "and 10.13 without them"}, "minus_measured": {"volume": 0.1}, "vCPU_hours": 0.33, "longest_run": "Our DFT code, r²SCAN single point (8 atoms, 396 k-points): 19 s on 4 vCPUs (AMD EPYC)"}], "hybrid functionals": [{"method": "B3LYP", "program": "our DFT code", "values": {"volume": 10.24, "a": 4.343}, "minus_measured": {"volume": 0.11, "a": 0.015}, "volume_above_measured_percent": 1.0, "vCPU_hours": 1.4, "longest_run": "Our DFT code, B3LYP single point (2 atoms, 13×13×13 k-mesh, spin-polarised): 2.1 min on 16 vCPUs (Intel Xeon)"}, {"method": "HSE06", "program": "our DFT code", "values": {"volume": 9.97, "a": 4.305}, "minus_measured": {"volume": -0.16, "a": -0.023}, "volume_above_measured_percent": -1.6, "vCPU_hours": 1.0, "longest_run": "Our DFT code, HSE06 relaxation (2 atoms, 13×13×13 k-mesh, 4 steps): 94 s on 16 vCPUs (Intel Xeon)"}, {"method": "HSE06", "program": "VASP 6.6.1", "values": {"volume": 9.96, "a": 4.303}, "minus_measured": {"volume": -0.17, "a": -0.025}, "volume_above_measured_percent": -1.7}, {"method": "HSE06+D3", "program": "our DFT code", "values": {"volume": 9.63, "a": 4.255}, "minus_measured": {"volume": -0.5, "a": -0.073}, "volume_above_measured_percent": -5.0, "vCPU_hours": 0.67, "longest_run": "Our DFT code, HSE06+D3 relaxation (2 atoms, 13×13×13 k-mesh, 4 steps): 60 s on 16 vCPUs (AMD EPYC)"}, {"method": "HSEsol", "program": "our DFT code", "values": {"volume": 9.79, "a": 4.279}, "minus_measured": {"volume": -0.34, "a": -0.049}, "volume_above_measured_percent": -3.4, "vCPU_hours": 1.0, "longest_run": "Our DFT code, HSEsol relaxation (2 atoms, 13×13×13 k-mesh, 4 steps): 1.7 min on 16 vCPUs (AMD EPYC)"}, {"method": "PBE0", "program": "our DFT code", "values": {"volume": 9.96, "a": 4.304}, "minus_measured": {"volume": -0.17, "a": -0.024}, "volume_above_measured_percent": -1.7, "vCPU_hours": 0.96, "longest_run": "Our DFT code, PBE0 relaxation (2 atoms, 13×13×13 k-mesh, 4 steps): 68 s on 16 vCPUs (Intel Xeon)"}, {"method": "r²SCAN0", "program": "our DFT code", "values": {"volume": 9.97, "a": 4.305}, "minus_measured": {"volume": -0.16, "a": -0.023}, "volume_above_measured_percent": -1.6, "vCPU_hours": 1.4, "longest_run": "Our DFT code, r²SCAN0 single point (2 atoms, 13×13×13 k-mesh, spin-polarised): 1.8 min on 16 vCPUs (AMD EPYC)"}, {"method": "r²SCANh", "program": "our DFT code", "values": {"volume": 10.06, "a": 4.318}, "minus_measured": {"volume": -0.07, "a": -0.01}, "volume_above_measured_percent": -0.7, "vCPU_hours": 1.6, "longest_run": "Our DFT code, r²SCANh single point (2 atoms, 13×13×13 k-mesh, spin-polarised): 2.1 min on 16 vCPUs (AMD EPYC)"}]}, "without_a_value": [{"methods": ["AFQMC on the volume, on r²SCAN in our DFT code"], "why": "Our set-up doesn't run it: As it's set up here, AFQMC walks closed shells at one k-point, so it takes only an insulator without moments, and this crystal isn't one."}]}